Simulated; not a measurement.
{"formula": "Gd", "space_group": "P6_3/mmc", "property": "magnetic order and moments", "units": {"net spin moment": "μB per formula unit"}, "notes": ["A real order can be non-collinear, or repeat over a longer distance than any of the few arrangements that are calculated.", "A measured moment includes the orbital part, which a calculation without spin–orbit coupling leaves out.", "The measured volume is a single paper's, mostly at room temperature, and other papers' can differ from it by 1 or 2%.", "A ground state's magnetic order is among collinear orders.", "A ground state's net spin moment is of the spins alone.", "A hybrid's magnetic order is among a few collinear orders from r²SCAN's search.", "The starting structure is a measured one from the Crystallography Open Database, with 2 atoms in the primitive cell.", "Each ground state has the lowest of a few collinear magnetic orders, which needn't be the real crystal's.", "A method without structure_from relaxed the crystal itself. Its time sums all of its runs on this crystal, with any search of magnetic orders. A method with structure_from starts from that ground state, whose runs its time leaves out, and so does one with relaxed_again_from, which then relaxes the crystal by its own method. Runs on elements and free atoms, which many crystals share, are mostly left out too. Machines differ, so like runs' times can differ severalfold. K-points are counted before symmetry."], "measured": [{"quantity": "magnetic order", "value": "ferromagnetic", "source": "quoted by Scheie et al., arXiv:2107.11370, 2021"}, {"quantity": "net moment", "value": 7.55, "conditions": "at a low temperature, by magnetisation measurements, on a single crystal", "source": "quoted by Sangeetha et al., arXiv:1809.02653, 2018"}], "calculated": {"the local density approximation": [{"method": "LDA", "program": "our DFT code", "qualified_as": {"net spin moment": "in its own antiferromagnetic order"}, "values": {"magnetic order": "antiferromagnetic", "net spin moment": 0.0}, "minus_measured": {"net spin moment": -7.55}, "volume_above_measured_percent": -12.7, "vCPU_hours": 0.61, "longest_run": "Our DFT code, LDA relaxation (2 atoms, 4,332 k-points, spin-polarised, 3 steps): 2.2 min on 4 vCPUs (Intel Xeon)"}], "GGAs": [{"method": "AM05", "program": "VASP 6.6.1", "qualified_as": {"net spin moment": "in its own antiferromagnetic order"}, "values": {"magnetic order": "antiferromagnetic", "net spin moment": 0.0}, "minus_measured": {"net spin moment": -7.55}, "volume_above_measured_percent": -5.8}, {"method": "BLYP", "program": "our DFT code", "qualified_as": {"net spin moment": "in its own antiferromagnetic order"}, "values": {"magnetic order": "antiferromagnetic", "net spin moment": 0.0}, "minus_measured": {"net spin moment": -7.55}, "volume_above_measured_percent": 3.3, "vCPU_hours": 0.68, "longest_run": "Our DFT code, BLYP relaxation (2 atoms, 3,888 k-points, spin-polarised, 3 steps): 2.0 min on 4 vCPUs (Intel Xeon)"}, {"method": "PBE", "program": "our DFT code", "qualified_as": {"net spin moment": "in its own antiferromagnetic order"}, "values": {"magnetic order": "antiferromagnetic", "net spin moment": 0.0}, "minus_measured": {"net spin moment": -7.55}, "volume_above_measured_percent": -0.7, "vCPU_hours": 0.64, "longest_run": "Our DFT code, PBE relaxation (2 atoms, 3,888 k-points, spin-polarised, 4 steps): 80 s on 4 vCPUs (Intel Xeon)"}, {"method": "PBEsol", "program": "our DFT code", "qualified_as": {"net spin moment": "in its own antiferromagnetic order"}, "values": {"magnetic order": "antiferromagnetic", "net spin moment": 0.0}, "minus_measured": {"net spin moment": -7.55}, "volume_above_measured_percent": -7.4, "vCPU_hours": 0.64, "longest_run": "Our DFT code, PBEsol relaxation (2 atoms, 4,332 k-points, spin-polarised, 3 steps): 2.1 min on 4 vCPUs (Intel Xeon)"}, {"method": "revPBE", "program": "our DFT code", "qualified_as": {"magnetic order": "undecided"}, "values": {"magnetic order": "ferromagnetic", "net spin moment": 7.71}, "minus_measured": {"net spin moment": 0.16}, "volume_above_measured_percent": 5.4, "vCPU_hours": 1.1, "longest_run": "Our DFT code, revPBE relaxation (2 atoms, 1,764 k-points, spin-polarised, 4 steps): 84 s on 4 vCPUs (Intel Xeon)"}, {"method": "RPBE", "program": "our DFT code", "qualified_as": {"magnetic order": "undecided"}, "values": {"magnetic order": "ferromagnetic", "net spin moment": 7.72}, "minus_measured": {"net spin moment": 0.17}, "volume_above_measured_percent": 6.9, "vCPU_hours": 1.9, "longest_run": "Our DFT code, RPBE relaxation (8 atoms, 1,200 k-points, spin-polarised, 3 steps): 2.5 min on 16 vCPUs (AMD EPYC)"}], "GGAs with dispersion forces": [{"method": "BEEF-vdW", "program": "VASP 6.6.1", "qualified_as": {"magnetic order": "undecided", "net spin moment": "in its own antiferromagnetic order"}, "values": {"magnetic order": "antiferromagnetic", "net spin moment": 0.0}, "minus_measured": {"net spin moment": -7.55}, "volume_above_measured_percent": 1.9}, {"method": "optB86b-vdW", "program": "VASP 6.6.1", "qualified_as": {"net spin moment": "in its own antiferromagnetic order"}, "values": {"magnetic order": "antiferromagnetic", "net spin moment": 0.0}, "minus_measured": {"net spin moment": -7.55}, "volume_above_measured_percent": -5.1}, {"method": "optB88-vdW", "program": "VASP 6.6.1", "qualified_as": {"net spin moment": "in its own antiferromagnetic order"}, "values": {"magnetic order": "antiferromagnetic", "net spin moment": 0.0}, "minus_measured": {"net spin moment": -7.55}, "volume_above_measured_percent": -3.7}, {"method": "PBE+D3", "program": "our DFT code", "qualified_as": {"net spin moment": "in its own antiferromagnetic order"}, "values": {"magnetic order": "antiferromagnetic", "net spin moment": 0.0}, "minus_measured": {"net spin moment": -7.55}, "volume_above_measured_percent": -7.2, "vCPU_hours": 0.6, "longest_run": "Our DFT code, PBE+D3 relaxation (2 atoms, 1,764 k-points, spin-polarised, 4 steps): 91 s on 4 vCPUs (Intel Xeon)"}, {"method": "rev-vdW-DF2", "program": "VASP 6.6.1", "qualified_as": {"net spin moment": "in its own antiferromagnetic order"}, "values": {"magnetic order": "antiferromagnetic", "net spin moment": 0.0}, "minus_measured": {"net spin moment": -7.55}, "volume_above_measured_percent": -4.5}, {"method": "revPBE+D3", "program": "our DFT code", "qualified_as": {"net spin moment": "in its own antiferromagnetic order"}, "values": {"magnetic order": "antiferromagnetic", "net spin moment": 0.0}, "minus_measured": {"net spin moment": -7.55}, "volume_above_measured_percent": -8.8, "vCPU_hours": 0.74, "longest_run": "Our DFT code, revPBE+D3 relaxation (2 atoms, 4,332 k-points, spin-polarised, 4 steps): 3.0 min on 4 vCPUs (Intel Xeon)"}, {"method": "rVV10", "program": "VASP 6.6.1", "qualified_as": {"net spin moment": "in its own antiferromagnetic order"}, "values": {"magnetic order": "antiferromagnetic", "net spin moment": 0.0}, "minus_measured": {"net spin moment": -7.55}, "volume_above_measured_percent": -1.7}, {"method": "vdW-DF-cx", "program": "VASP 6.6.1", "qualified_as": {"net spin moment": "in its own antiferromagnetic order"}, "values": {"magnetic order": "antiferromagnetic", "net spin moment": 0.0}, "minus_measured": {"net spin moment": -7.55}, "volume_above_measured_percent": -6.7}, {"method": "vdW-DF2", "program": "VASP 6.6.1", "qualified_as": {"net spin moment": "in its own antiferromagnetic order"}, "values": {"magnetic order": "antiferromagnetic", "net spin moment": 0.0}, "minus_measured": {"net spin moment": -7.55}, "volume_above_measured_percent": 5.5}, {"method": "vdW-DF3-opt2", "program": "VASP 6.6.1", "qualified_as": {"net spin moment": "in its own antiferromagnetic order"}, "values": {"magnetic order": "antiferromagnetic", "net spin moment": 0.0}, "minus_measured": {"net spin moment": -7.55}, "volume_above_measured_percent": -5.1}], "meta-GGAs": [{"method": "LAK", "program": "VASP 6.6.1", "values": {"magnetic order": "ferromagnetic", "net spin moment": 7.93}, "minus_measured": {"net spin moment": 0.38}, "volume_above_measured_percent": 8.0}, {"method": "r²SCAN", "program": "our DFT code", "values": {"magnetic order": "ferromagnetic", "net spin moment": 7.93}, "minus_measured": {"net spin moment": 0.38}, "volume_above_measured_percent": 2.4, "vCPU_hours": 1.1, "longest_run": "Our DFT code, r²SCAN single point (4 atoms, 504 k-points, spin-polarised, light settings): 88 s on 4 vCPUs (Intel Xeon)"}, {"method": "r²SCAN", "program": "VASP 6.6.1", "values": {"magnetic order": "ferromagnetic", "net spin moment": 7.93}, "minus_measured": {"net spin moment": 0.38}, "volume_above_measured_percent": 2.6}, {"method": "r²SCAN+D3", "program": "our DFT code", "values": {"magnetic order": "ferromagnetic", "net spin moment": 7.93}, "minus_measured": {"net spin moment": 0.38}, "volume_above_measured_percent": -0.4, "vCPU_hours": 0.92, "longest_run": "Our DFT code, r²SCAN+D3 single point (4 atoms, 576 k-points, spin-polarised, light settings): 1.7 min on 4 vCPUs (Intel Xeon)"}, {"method": "r²SCAN+D4", "program": "our DFT code", "values": {"magnetic order": "ferromagnetic", "net spin moment": 7.93}, "minus_measured": {"net spin moment": 0.38}, "volume_above_measured_percent": 1.3, "vCPU_hours": 1.1, "longest_run": "Our DFT code, r²SCAN+D4 relaxation (4 atoms, 1,944 k-points, spin-polarised, 4 steps): 88 s on 16 vCPUs (Intel Xeon)"}, {"method": "r²SCAN+rVV10", "program": "our DFT code", "values": {"magnetic order": "ferromagnetic", "net spin moment": 7.93}, "minus_measured": {"net spin moment": 0.38}, "volume_above_measured_percent": 0.3, "vCPU_hours": 1.1, "longest_run": "Our DFT code, r²SCAN+rVV10 single point (4 atoms, 504 k-points, spin-polarised, light settings): 57 s on 4 vCPUs (Intel Xeon)"}], "hybrid functionals": [{"method": "B3LYP", "program": "our DFT code", "values": {"magnetic order": "ferromagnetic", "net spin moment": 7.86}, "minus_measured": {"net spin moment": 0.31}, "volume_above_measured_percent": 6.4, "vCPU_hours": 9.6, "longest_run": "Our DFT code, B3LYP relaxation (4 atoms, 484 k-points, spin-polarised, 4 steps): 13 min on 16 vCPUs (AMD EPYC)"}, {"method": "HSE06", "program": "our DFT code", "qualified_as": {"magnetic order": "undecided"}, "values": {"magnetic order": "ferromagnetic", "net spin moment": 7.9}, "minus_measured": {"net spin moment": 0.35}, "volume_above_measured_percent": 5.0, "vCPU_hours": 8.5, "longest_run": "Our DFT code, HSE06 relaxation (4 atoms, 484 k-points, spin-polarised, 4 steps): 8.7 min on 16 vCPUs (AMD EPYC)"}, {"method": "HSE06+D3", "program": "our DFT code", "qualified_as": {"magnetic order": "undecided"}, "values": {"magnetic order": "ferromagnetic", "net spin moment": 7.88}, "minus_measured": {"net spin moment": 0.33}, "volume_above_measured_percent": -3.9, "vCPU_hours": 9.1, "longest_run": "Our DFT code, HSE06+D3 relaxation (4 atoms, 484 k-points, spin-polarised, 4 steps): 13 min on 16 vCPUs (AMD EPYC)"}, {"method": "HSEsol", "program": "our DFT code", "values": {"magnetic order": "ferromagnetic", "net spin moment": 7.88}, "minus_measured": {"net spin moment": 0.33}, "volume_above_measured_percent": 0.5, "vCPU_hours": 10.0, "longest_run": "Our DFT code, HSEsol relaxation (4 atoms, 484 k-points, spin-polarised, 3 steps): 10 min on 16 vCPUs (Intel Xeon)"}, {"method": "PBE0", "program": "our DFT code", "qualified_as": {"magnetic order": "undecided"}, "values": {"magnetic order": "ferromagnetic", "net spin moment": 7.91}, "minus_measured": {"net spin moment": 0.36}, "volume_above_measured_percent": 5.3, "vCPU_hours": 14, "longest_run": "Our DFT code, PBE0 relaxation (4 atoms, 484 k-points, spin-polarised, 4 steps): 18 min on 16 vCPUs (AMD EPYC)"}, {"method": "r²SCAN0", "program": "our DFT code", "qualified_as": {"magnetic order": "undecided"}, "values": {"magnetic order": "ferrimagnetic", "net spin moment": 0.01}, "minus_measured": {"net spin moment": -7.54}, "volume_above_measured_percent": 6.7, "vCPU_hours": 15, "longest_run": "Our DFT code, r²SCAN0 relaxation (4 atoms, 484 k-points, spin-polarised, 5 steps): 25 min on 16 vCPUs (Intel Xeon)"}, {"method": "r²SCANh", "program": "our DFT code", "qualified_as": {"magnetic order": "undecided"}, "values": {"magnetic order": "ferromagnetic", "net spin moment": 7.97}, "minus_measured": {"net spin moment": 0.42}, "volume_above_measured_percent": 4.0, "vCPU_hours": 8.6, "longest_run": "Our DFT code, r²SCANh relaxation (4 atoms, 484 k-points, spin-polarised, 3 steps): 8.3 min on 16 vCPUs (AMD EPYC)"}]}, "without_a_value": [{"methods": ["SCAN in VASP"], "why": "Our set-up doesn't run it."}, {"methods": ["revTPSS in VASP"], "why": "Our set-up doesn't run it."}, {"methods": ["MS2 in VASP"], "why": "Our set-up doesn't run it."}, {"methods": ["OFR2 in VASP"], "why": "Our set-up doesn't run it."}]}